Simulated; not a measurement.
{"formula": "EuPd2Si2", "space_group": "I4/mmm", "property": "magnetic order and moments", "units": {}, "notes": ["The starting structure is a calculated one from the Materials Project, with 5 atoms in the primitive cell.", "Each ground state has the lowest of a few collinear magnetic orders, which needn't be the real crystal's.", "A method without structure_from relaxed the crystal itself. Its time sums all of its runs on this crystal, with any search of magnetic orders. A method with structure_from starts from that ground state, whose runs its time leaves out, and so does one with relaxed_again_from, which then relaxes the crystal by its own method. Runs on elements and free atoms, which many crystals share, are mostly left out too. Machines differ, so like runs' times can differ severalfold. K-points are counted before symmetry."], "measured": [{"quantity": "magnetic order", "value": "none", "conditions": "below a valence crossover near 160 K, down to 2 K, by magnetic susceptibility, on a single crystal", "source": "Wolf et al., arXiv:2210.12227, 2022"}], "calculated": {"the local density approximation": [{"method": "LDA, among collinear orders", "program": "our DFT code", "values": {"magnetic order": "antiferromagnetic"}, "vCPU_hours": 0.3, "longest_run": "Our DFT code, LDA single point (10 atoms, 256 k-points, spin-polarised, light settings): 21 s on 4 vCPUs (AMD EPYC)"}], "GGAs": [{"method": "BLYP, among collinear orders", "program": "our DFT code", "values": {"magnetic order": "antiferromagnetic"}, "vCPU_hours": 0.31, "longest_run": "Our DFT code, BLYP single point (10 atoms, 256 k-points, spin-polarised, light settings): 22 s on 4 vCPUs (AMD EPYC)"}, {"method": "PBE, among collinear orders", "program": "our DFT code", "values": {"magnetic order": "antiferromagnetic"}, "vCPU_hours": 0.37, "longest_run": "Our DFT code, PBE relaxation (5 atoms, 972 k-points, spin-polarised, 6 steps): 33 s on 16 vCPUs (Intel Xeon)"}, {"method": "PBEsol, among collinear orders", "program": "our DFT code", "values": {"magnetic order": "antiferromagnetic"}, "vCPU_hours": 0.29, "longest_run": "Our DFT code, PBEsol single point (10 atoms, 256 k-points, spin-polarised, light settings): 20 s on 4 vCPUs (AMD EPYC)"}, {"method": "revPBE, among collinear orders", "program": "our DFT code", "values": {"magnetic order": "antiferromagnetic"}, "vCPU_hours": 0.23, "longest_run": "Our DFT code, revPBE single point (10 atoms, 256 k-points, spin-polarised, light settings): 22 s on 4 vCPUs (AMD EPYC)"}, {"method": "RPBE, among collinear orders", "program": "our DFT code", "values": {"magnetic order": "antiferromagnetic"}, "vCPU_hours": 0.26, "longest_run": "Our DFT code, RPBE single point (10 atoms, 486 k-points, spin-polarised): 22 s on 4 vCPUs (AMD EPYC)"}], "GGAs with dispersion forces": [{"method": "PBE+D3, among collinear orders", "program": "our DFT code", "values": {"magnetic order": "antiferromagnetic"}, "vCPU_hours": 0.32, "longest_run": "Our DFT code, PBE+D3 single point (10 atoms, 256 k-points, spin-polarised, light settings): 20 s on 4 vCPUs (AMD EPYC)"}, {"method": "revPBE+D3, among collinear orders", "program": "our DFT code", "values": {"magnetic order": "antiferromagnetic"}, "vCPU_hours": 0.27, "longest_run": "Our DFT code, revPBE+D3 single point (10 atoms, 576 k-points, spin-polarised): 23 s on 4 vCPUs (AMD EPYC)"}, {"method": "rVV10, among collinear orders", "program": "VASP 6.6.1", "values": {"magnetic order": "antiferromagnetic"}}, {"method": "vdW-DF2, among collinear orders", "program": "VASP 6.6.1", "values": {"magnetic order": "antiferromagnetic"}}], "meta-GGAs": [{"method": "LAK, among collinear orders", "program": "VASP 6.6.1", "values": {"magnetic order": "antiferromagnetic"}}, {"method": "r²SCAN+D3, among collinear orders", "program": "our DFT code", "values": {"magnetic order": "antiferromagnetic"}, "vCPU_hours": 0.44, "longest_run": "Our DFT code, r²SCAN+D3 single point (10 atoms, 486 k-points, spin-polarised): 29 s on 4 vCPUs (AMD EPYC)"}, {"method": "r²SCAN+D4, among collinear orders", "program": "our DFT code", "values": {"magnetic order": "antiferromagnetic"}, "vCPU_hours": 0.31, "longest_run": "Our DFT code, r²SCAN+D4 single point (10 atoms, 486 k-points, spin-polarised): 33 s on 4 vCPUs (AMD EPYC)"}, {"method": "r²SCAN+rVV10, among collinear orders", "program": "our DFT code", "values": {"magnetic order": "antiferromagnetic"}, "vCPU_hours": 0.51, "longest_run": "Our DFT code, r²SCAN+rVV10 relaxation (5 atoms, 512 k-points, spin-polarised, 5 steps): 24 s on 16 vCPUs (Intel Xeon)"}, {"method": "r²SCAN, among collinear orders", "program": "our DFT code", "values": {"magnetic order": "antiferromagnetic"}, "vCPU_hours": 0.37, "longest_run": "Our DFT code, r²SCAN single point (10 atoms, 486 k-points, spin-polarised): 29 s on 4 vCPUs (AMD EPYC)"}], "hybrid functionals": [{"method": "B3LYP, among a few collinear orders from r²SCAN's search", "program": "our DFT code", "qualified_as": {"magnetic order": "undecided"}, "values": {"magnetic order": "antiferromagnetic"}, "vCPU_hours": 6.7, "longest_run": "Our DFT code, B3LYP relaxation (10 atoms, 108 k-points, spin-polarised, 6 steps): 11 min on 16 vCPUs (AMD EPYC)"}, {"method": "HSE06+D3, among a few collinear orders from r²SCAN's search", "program": "our DFT code", "qualified_as": {"magnetic order": "undecided"}, "values": {"magnetic order": "antiferromagnetic"}, "vCPU_hours": 6.2, "longest_run": "Our DFT code, HSE06+D3 relaxation (10 atoms, 108 k-points, spin-polarised, 5 steps): 7.3 min on 16 vCPUs (Intel Xeon)"}, {"method": "HSE06, among a few collinear orders from r²SCAN's search", "program": "our DFT code", "qualified_as": {"magnetic order": "undecided"}, "values": {"magnetic order": "antiferromagnetic"}, "vCPU_hours": 4.9, "longest_run": "Our DFT code, HSE06 relaxation (10 atoms, 108 k-points, spin-polarised, 5 steps): 6.3 min on 16 vCPUs (AMD EPYC)"}, {"method": "HSEsol, among a few collinear orders from r²SCAN's search", "program": "our DFT code", "qualified_as": {"magnetic order": "undecided"}, "values": {"magnetic order": "antiferromagnetic"}, "vCPU_hours": 5.5, "longest_run": "Our DFT code, HSEsol relaxation (10 atoms, 108 k-points, spin-polarised, 6 steps): 6.6 min on 16 vCPUs (AMD EPYC)"}, {"method": "PBE0, among a few collinear orders from r²SCAN's search", "program": "our DFT code", "qualified_as": {"magnetic order": "undecided"}, "values": {"magnetic order": "antiferromagnetic"}, "vCPU_hours": 6.0, "longest_run": "Our DFT code, PBE0 relaxation (10 atoms, 108 k-points, spin-polarised, 5 steps): 7.3 min on 16 vCPUs (AMD EPYC)"}, {"method": "r²SCAN0, among a few collinear orders from r²SCAN's search", "program": "our DFT code", "qualified_as": {"magnetic order": "undecided"}, "values": {"magnetic order": "antiferromagnetic"}, "vCPU_hours": 7.7, "longest_run": "Our DFT code, r²SCAN0 relaxation (10 atoms, 108 k-points, spin-polarised, 8 steps): 13 min on 16 vCPUs (AMD EPYC)"}, {"method": "r²SCANh, among a few collinear orders from r²SCAN's search", "program": "our DFT code", "qualified_as": {"magnetic order": "undecided"}, "values": {"magnetic order": "antiferromagnetic"}, "vCPU_hours": 8.1, "longest_run": "Our DFT code, r²SCANh relaxation (10 atoms, 108 k-points, spin-polarised, 6 steps): 15 min on 16 vCPUs (Intel Xeon)"}]}, "without_a_value": [{"methods": ["AM05 in VASP", "BEEF-vdW in VASP", "rev-vdW-DF2 in VASP", "optB86b-vdW in VASP", "optB88-vdW in VASP", "vdW-DF-cx in VASP", "vdW-DF3-opt2 in VASP"], "why": "It gave no result. The electrons did not reach self-consistency."}, {"methods": ["SCAN in VASP"], "why": "Our set-up doesn't run it."}, {"methods": ["revTPSS in VASP"], "why": "Our set-up doesn't run it."}, {"methods": ["MS2 in VASP"], "why": "Our set-up doesn't run it."}, {"methods": ["r²SCAN-L in VASP"], "why": "Our set-up doesn't run it."}, {"methods": ["OFR2 in VASP"], "why": "Our set-up doesn't run it."}]}